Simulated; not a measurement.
{"formula": "Bi2S3", "space_group": "Pnma", "property": "cell", "units": {"volume": "Å³ per atom", "a": "Å", "b": "Å", "c": "Å"}, "notes": ["The measured volume is a single paper's, mostly at room temperature, and other papers' can differ from it by 1 or 2%.", "A calculated cell leaves out zero-point and thermal expansion, unless its method names them.", "The starting structure is a measured one from the Crystallography Open Database, with 20 atoms in the primitive cell.", "A method without structure_from relaxed the crystal itself. Its time sums all of its runs on this crystal, with any search of magnetic orders. A method with structure_from starts from that ground state, whose runs its time leaves out, and so does one with relaxed_again_from, which then relaxes the crystal by its own method. Runs on elements and free atoms, which many crystals share, are mostly left out too. Machines differ, so like runs' times can differ severalfold. K-points are counted before symmetry."], "notes_on_several_methods": [{"methods": ["MACE-MPA-0 (a learned potential that was trained on PBE), at its own relaxed structure and not DFT's", "PET-MAD (a learned potential that was trained on r²SCAN), at its own relaxed structure and not DFT's", "PET-OMat (a learned potential that was trained on PBE), at its own relaxed structure and not DFT's", "PET-OMATPES (a learned potential that was trained on r²SCAN), at its own relaxed structure and not DFT's"], "note": "If its parts are held together only weakly, the volume can be far off, since the energy then changes little with the gaps between them and no potential has dispersion."}], "measured": [{"quantity": "volume", "value": 25.35, "conditions": "at an unlisted temperature", "source": "Kyono and Kimata, American Mineralogist 89, 932, 2004; COD 9003474"}, {"quantity": "a", "value": 11.354, "conditions": "at an unlisted temperature", "source": "Kyono and Kimata, American Mineralogist 89, 932, 2004; COD 9003474"}, {"quantity": "b", "value": 3.991, "conditions": "at an unlisted temperature", "source": "Kyono and Kimata, American Mineralogist 89, 932, 2004; COD 9003474"}, {"quantity": "c", "value": 11.188, "conditions": "at an unlisted temperature", "source": "Kyono and Kimata, American Mineralogist 89, 932, 2004; COD 9003474"}], "calculated": {"learned potentials": [{"method": "MACE-MPA-0 (a learned potential that was trained on PBE), at its own relaxed structure and not DFT's", "program": "UPET 0.3.1; MACE 0.3.16; ASE 3.30", "calculation": "a look by learned potentials", "values": {"volume": 26.42}, "minus_measured": {"volume": 1.07}, "vCPU_hours": 0.52, "longest_run": "The learned potentials MACE-MPA-0, PET-MAD, PET-OMat and PET-OMATPES, relaxation in each (32 atoms): 1.9 min on 4 vCPUs (AMD EPYC)", "time_is_shared_with": ["PET-MAD", "PET-OMATPES", "PET-OMat"]}, {"method": "PET-MAD (a learned potential that was trained on r²SCAN), at its own relaxed structure and not DFT's", "program": "UPET 0.3.1; MACE 0.3.16; ASE 3.30", "calculation": "a look by learned potentials", "values": {"volume": 26.09}, "minus_measured": {"volume": 0.74}, "vCPU_hours": 0.52, "longest_run": "The learned potentials MACE-MPA-0, PET-MAD, PET-OMat and PET-OMATPES, relaxation in each (32 atoms): 1.9 min on 4 vCPUs (AMD EPYC)", "time_is_shared_with": ["PET-OMATPES", "PET-OMat", "MACE-MPA-0"]}, {"method": "PET-OMat (a learned potential that was trained on PBE), at its own relaxed structure and not DFT's", "program": "UPET 0.3.1; MACE 0.3.16; ASE 3.30", "calculation": "a look by learned potentials", "values": {"volume": 26.37}, "minus_measured": {"volume": 1.02}, "vCPU_hours": 0.52, "longest_run": "The learned potentials MACE-MPA-0, PET-MAD, PET-OMat and PET-OMATPES, relaxation in each (32 atoms): 1.9 min on 4 vCPUs (AMD EPYC)", "time_is_shared_with": ["PET-MAD", "PET-OMATPES", "MACE-MPA-0"]}, {"method": "PET-OMATPES (a learned potential that was trained on r²SCAN), at its own relaxed structure and not DFT's", "program": "UPET 0.3.1; MACE 0.3.16; ASE 3.30", "calculation": "a look by learned potentials", "values": {"volume": 25.78}, "minus_measured": {"volume": 0.43}, "vCPU_hours": 0.52, "longest_run": "The learned potentials MACE-MPA-0, PET-MAD, PET-OMat and PET-OMATPES, relaxation in each (32 atoms): 1.9 min on 4 vCPUs (AMD EPYC)", "time_is_shared_with": ["PET-MAD", "PET-OMat", "MACE-MPA-0"]}], "the local density approximation": [{"method": "LDA", "program": "our DFT code", "values": {"volume": 23.5, "a": 11.012, "b": 3.94, "c": 10.833}, "minus_measured": {"volume": -1.85, "a": -0.342, "b": -0.051, "c": -0.355}, "volume_above_measured_percent": -7.3, "vCPU_hours": 0.39, "longest_run": "Our DFT code, LDA relaxation (20 atoms, 20 k-points, 10 steps): 65 s on 4 vCPUs (Intel Xeon)"}], "GGAs": [{"method": "AM05", "program": "VASP 6.6.1", "values": {"volume": 25.03, "a": 11.449, "b": 3.968, "c": 11.017}, "minus_measured": {"volume": -0.32, "a": 0.095, "b": -0.023, "c": -0.171}, "volume_above_measured_percent": -1.3}, {"method": "BLYP", "program": "our DFT code", "caution": "Some of these results are doubtful; see the notes after them.", "values": {"volume": 32.76, "a": 14.11, "b": 4.114, "c": 11.286}, "minus_measured": {"volume": 7.41, "a": 2.756, "b": 0.123, "c": 0.098}, "volume_above_measured_percent": 29.2, "vCPU_hours": 0.76, "longest_run": "Our DFT code, BLYP relaxation (20 atoms, 20 k-points, 21 steps): 4.2 min on 4 vCPUs (Intel Xeon)", "notes_on_the_results": {"notes": ["Its relaxation moved far from the starting structure, so its bonding may differ from the real crystal's.", "Its layers, chains or molecules are all but unbound in this functional, so its volume probably depends on where the relaxation stopped."]}}, {"method": "PBE", "program": "VASP 6.6.1", "values": {"volume": 26.69, "a": 11.865, "b": 4.019, "c": 11.191}, "minus_measured": {"volume": 1.34, "a": 0.511, "b": 0.028, "c": 0.003}, "volume_above_measured_percent": 5.3}, {"method": "PBE", "program": "our DFT code", "values": {"volume": 26.64, "a": 11.852, "b": 4.02, "c": 11.184}, "minus_measured": {"volume": 1.29, "a": 0.498, "b": 0.029, "c": -0.004}, "volume_above_measured_percent": 5.1, "vCPU_hours": 0.37, "longest_run": "Our DFT code, PBE relaxation (20 atoms, 20 k-points, 10 steps): 59 s on 4 vCPUs (AMD EPYC)"}, {"method": "PBEsol", "program": "our DFT code", "values": {"volume": 24.26, "a": 11.179, "b": 3.965, "c": 10.945}, "minus_measured": {"volume": -1.09, "a": -0.175, "b": -0.026, "c": -0.243}, "volume_above_measured_percent": -4.3, "vCPU_hours": 0.68, "longest_run": "Our DFT code, PBEsol relaxation (20 atoms, 20 k-points, 11 steps): 3.2 min on 4 vCPUs (Intel Xeon)"}, {"method": "PBEsol", "program": "VASP 6.6.1", "values": {"volume": 24.3, "a": 11.189, "b": 3.968, "c": 10.947}, "minus_measured": {"volume": -1.05, "a": -0.165, "b": -0.023, "c": -0.241}, "volume_above_measured_percent": -4.1}, {"method": "revPBE", "program": "our DFT code", "caution": "Some of these results are doubtful; see the notes after them.", "values": {"volume": 35.53, "a": 16.099, "b": 4.062, "c": 10.866}, "minus_measured": {"volume": 10.18, "a": 4.745, "b": 0.071, "c": -0.322}, "volume_above_measured_percent": 40.1, "vCPU_hours": 0.78, "longest_run": "Our DFT code, revPBE relaxation, unconverged (20 atoms, 20 k-points, 30 steps): 5.1 min on 4 vCPUs (Intel Xeon)", "notes_on_the_results": {"notes": ["Its relaxation moved far from the starting structure, so its bonding may differ from the real crystal's.", "Its layers, chains or molecules are all but unbound in this functional, so its volume probably depends on where the relaxation stopped."]}}, {"method": "RPBE", "program": "our DFT code", "caution": "Some of these results are doubtful; see the notes after them.", "values": {"volume": 35.18, "a": 15.771, "b": 4.073, "c": 10.956}, "minus_measured": {"volume": 9.83, "a": 4.417, "b": 0.082, "c": -0.232}, "volume_above_measured_percent": 38.8, "vCPU_hours": 0.67, "longest_run": "Our DFT code, RPBE relaxation (20 atoms, 20 k-points, 29 steps): 6.1 min on 4 vCPUs (Intel Xeon)", "notes_on_the_results": {"notes": ["Its relaxation moved far from the starting structure, so its bonding may differ from the real crystal's.", "Its layers, chains or molecules are all but unbound in this functional, so its volume probably depends on where the relaxation stopped."]}}], "GGAs with dispersion forces": [{"method": "BEEF-vdW", "program": "VASP 6.6.1", "values": {"volume": 27.35, "a": 11.923, "b": 4.049, "c": 11.331}, "minus_measured": {"volume": 2.0, "a": 0.569, "b": 0.058, "c": 0.143}, "volume_above_measured_percent": 7.9}, {"method": "optB86b-vdW", "program": "VASP 6.6.1", "values": {"volume": 24.91, "a": 11.274, "b": 3.998, "c": 11.052}, "minus_measured": {"volume": -0.44, "a": -0.08, "b": 0.007, "c": -0.136}, "volume_above_measured_percent": -1.7}, {"method": "optB88-vdW", "program": "VASP 6.6.1", "values": {"volume": 25.61, "a": 11.406, "b": 4.026, "c": 11.153}, "minus_measured": {"volume": 0.26, "a": 0.052, "b": 0.035, "c": -0.035}, "volume_above_measured_percent": 1.0}, {"method": "PBE+D3", "program": "our DFT code", "values": {"volume": 24.3, "a": 11.134, "b": 3.98, "c": 10.966}, "minus_measured": {"volume": -1.05, "a": -0.22, "b": -0.011, "c": -0.222}, "volume_above_measured_percent": -4.2, "vCPU_hours": 0.54, "longest_run": "Our DFT code, PBE+D3 relaxation (20 atoms, 20 k-points, 10 steps): 1.7 min on 4 vCPUs (Intel Xeon)"}, {"method": "rev-vdW-DF2", "program": "VASP 6.6.1", "values": {"volume": 25.06, "a": 11.301, "b": 4.006, "c": 11.071}, "minus_measured": {"volume": -0.29, "a": -0.053, "b": 0.015, "c": -0.117}, "volume_above_measured_percent": -1.2}, {"method": "revPBE+D3", "program": "our DFT code", "values": {"volume": 23.64, "a": 10.999, "b": 3.957, "c": 10.863}, "minus_measured": {"volume": -1.71, "a": -0.355, "b": -0.034, "c": -0.325}, "volume_above_measured_percent": -6.7, "vCPU_hours": 0.35, "longest_run": "Our DFT code, revPBE+D3 relaxation (20 atoms, 20 k-points, 11 steps): 1.8 min on 4 vCPUs (Intel Xeon)"}, {"method": "rVV10", "program": "VASP 6.6.1", "values": {"volume": 26.03, "a": 11.423, "b": 4.06, "c": 11.224}, "minus_measured": {"volume": 0.68, "a": 0.069, "b": 0.069, "c": 0.036}, "volume_above_measured_percent": 2.7}, {"method": "vdW-DF-cx", "program": "VASP 6.6.1", "values": {"volume": 24.34, "a": 11.155, "b": 3.978, "c": 10.97}, "minus_measured": {"volume": -1.01, "a": -0.199, "b": -0.013, "c": -0.218}, "volume_above_measured_percent": -4.0}, {"method": "vdW-DF2", "program": "VASP 6.6.1", "values": {"volume": 28.96, "a": 12.056, "b": 4.149, "c": 11.577}, "minus_measured": {"volume": 3.61, "a": 0.702, "b": 0.158, "c": 0.389}, "volume_above_measured_percent": 14.2}, {"method": "vdW-DF3-opt2", "program": "VASP 6.6.1", "values": {"volume": 24.85, "a": 11.253, "b": 4, "c": 11.042}, "minus_measured": {"volume": -0.5, "a": -0.101, "b": 0.009, "c": -0.146}, "volume_above_measured_percent": -2.0}], "meta-GGAs": [{"method": "LAK", "program": "VASP 6.6.1", "values": {"volume": 28.05, "a": 11.947, "b": 4.075, "c": 11.522}, "minus_measured": {"volume": 2.7, "a": 0.593, "b": 0.084, "c": 0.334}, "volume_above_measured_percent": 10.6}, {"method": "MS2", "program": "VASP 6.6.1", "values": {"volume": 25.2, "a": 11.43, "b": 3.974, "c": 11.097}, "minus_measured": {"volume": -0.15, "a": 0.076, "b": -0.017, "c": -0.091}, "volume_above_measured_percent": -0.6}, {"method": "OFR2", "program": "VASP 6.6.1", "values": {"volume": 24.83, "a": 11.336, "b": 3.974, "c": 11.023}, "minus_measured": {"volume": -0.52, "a": -0.018, "b": -0.017, "c": -0.165}, "volume_above_measured_percent": -2.1}, {"method": "revTPSS", "program": "VASP 6.6.1", "values": {"volume": 25.02, "a": 11.332, "b": 3.988, "c": 11.072}, "minus_measured": {"volume": -0.33, "a": -0.022, "b": -0.003, "c": -0.116}, "volume_above_measured_percent": -1.3}, {"method": "r²SCAN", "program": "our DFT code", "values": {"volume": 26.06, "a": 11.654, "b": 4.001, "c": 11.179}, "minus_measured": {"volume": 0.71, "a": 0.3, "b": 0.01, "c": -0.009}, "volume_above_measured_percent": 2.8, "vCPU_hours": 0.71, "longest_run": "Our DFT code, r²SCAN single point (20 atoms, 20 k-points, spin-polarised): 64 s on 4 vCPUs (Intel Xeon)"}, {"method": "r²SCAN", "program": "VASP 6.6.1", "values": {"volume": 26.05, "a": 11.647, "b": 4.001, "c": 11.178}, "minus_measured": {"volume": 0.7, "a": 0.293, "b": 0.01, "c": -0.01}, "volume_above_measured_percent": 2.8}, {"method": "r²SCAN", "program": "ABINIT 10.8.3", "values": {"volume": 26.06, "a": 11.643, "b": 4.004, "c": 11.179}, "minus_measured": {"volume": 0.71, "a": 0.289, "b": 0.013, "c": -0.009}, "volume_above_measured_percent": 2.8}, {"method": "r²SCAN+D3", "program": "our DFT code", "values": {"volume": 25.05, "a": 11.359, "b": 3.984, "c": 11.071}, "minus_measured": {"volume": -0.3, "a": 0.005, "b": -0.007, "c": -0.117}, "volume_above_measured_percent": -1.2, "vCPU_hours": 0.67, "longest_run": "Our DFT code, r²SCAN+D3 single point (20 atoms, 20 k-points, spin-polarised): 2.0 min on 4 vCPUs (Intel Xeon)"}, {"method": "r²SCAN+D4", "program": "our DFT code", "values": {"volume": 25.29, "a": 11.425, "b": 3.989, "c": 11.1}, "minus_measured": {"volume": -0.06, "a": 0.071, "b": -0.002, "c": -0.088}, "volume_above_measured_percent": -0.2, "vCPU_hours": 0.51, "longest_run": "Our DFT code, r²SCAN+D4 relaxation (20 atoms, 20 k-points, 11 steps): 49 s on 16 vCPUs (Intel Xeon)"}, {"method": "r²SCAN+rVV10", "program": "our DFT code", "values": {"volume": 25.09, "a": 11.361, "b": 3.987, "c": 11.076}, "minus_measured": {"volume": -0.26, "a": 0.007, "b": -0.004, "c": -0.112}, "volume_above_measured_percent": -1.0, "vCPU_hours": 1.7, "longest_run": "Our DFT code, r²SCAN+rVV10 relaxation (20 atoms, 20 k-points, 11 steps): 3.3 min on 16 vCPUs (Intel Xeon)"}, {"method": "r²SCAN-L", "program": "VASP 6.6.1", "values": {"volume": 26.04, "a": 11.62, "b": 4.007, "c": 11.182}, "minus_measured": {"volume": 0.69, "a": 0.266, "b": 0.016, "c": -0.006}, "volume_above_measured_percent": 2.7}, {"method": "SCAN", "program": "VASP 6.6.1", "values": {"volume": 25.7, "a": 11.545, "b": 3.996, "c": 11.142}, "minus_measured": {"volume": 0.35, "a": 0.191, "b": 0.005, "c": -0.046}, "volume_above_measured_percent": 1.4}, {"method": "r²SCAN+rVV10, at 300 K with vibrations", "program": "Our DFT code; the learned potential PET-OMAD; the learned potential PET-MAD; the learned potential PET-OMat", "structure_from": "r²SCAN+rVV10", "calculation": "quasi-harmonic phonons", "notes": ["Learned potentials only chose its wavevectors and screened its stability."], "values": {"volume": 25.39}, "details": {"volume": "and 25.09 without them"}, "minus_measured": {"volume": 0.04}, "vCPU_hours": 408, "longest_run": "Our DFT code, r²SCAN+rVV10 single point (120 atoms, 12 k-points): 34 min on 16 vCPUs (Intel Xeon)", "notes_on_the_results": {"notes": ["In DFT the crystal is stable at the wavevectors that were calculated, at the volume that it has at rest. It is stable throughout the zone in the learned potential PET-OMAD, on a structure that the potential relaxed and DFT didn't. But in the learned potentials PET-MAD and PET-OMat, which relax the structure in place of DFT, the crystal has imaginary modes of 13i and 13i cm⁻¹ at rest or under a slight strain."]}}], "hybrid functionals": [{"method": "B3LYP", "program": "our DFT code", "values": {"volume": 29.74, "a": 12.806, "b": 4.053, "c": 11.457}, "minus_measured": {"volume": 4.39, "a": 1.452, "b": 0.062, "c": 0.269}, "volume_above_measured_percent": 17.3, "vCPU_hours": 11, "longest_run": "Our DFT code, B3LYP relaxation (20 atoms, 12 k-points, 9 steps): 16 min on 16 vCPUs (Intel Xeon)"}, {"method": "HSE06", "program": "our DFT code", "values": {"volume": 26.07, "a": 11.729, "b": 3.978, "c": 11.175}, "minus_measured": {"volume": 0.72, "a": 0.375, "b": -0.013, "c": -0.013}, "volume_above_measured_percent": 2.9, "vCPU_hours": 13, "longest_run": "Our DFT code, HSE06 relaxation (20 atoms, 12 k-points, 8 steps): 37 min on 16 vCPUs (Intel Xeon)"}, {"method": "HSE06", "program": "VASP 6.6.1", "values": {"volume": 26.32, "a": 11.835, "b": 3.983, "c": 11.168}, "minus_measured": {"volume": 0.97, "a": 0.481, "b": -0.008, "c": -0.02}, "volume_above_measured_percent": 3.8}, {"method": "HSE06+D3", "program": "our DFT code", "values": {"volume": 23.62, "a": 11.036, "b": 3.932, "c": 10.888}, "minus_measured": {"volume": -1.73, "a": -0.318, "b": -0.059, "c": -0.3}, "volume_above_measured_percent": -6.8, "vCPU_hours": 12, "longest_run": "Our DFT code, HSE06+D3 relaxation (20 atoms, 12 k-points, 9 steps): 28 min on 16 vCPUs (Intel Xeon)"}, {"method": "HSEsol", "program": "our DFT code", "values": {"volume": 24.61, "a": 11.32, "b": 3.948, "c": 11.012}, "minus_measured": {"volume": -0.74, "a": -0.034, "b": -0.043, "c": -0.176}, "volume_above_measured_percent": -2.9, "vCPU_hours": 9.3, "longest_run": "Our DFT code, HSEsol relaxation (20 atoms, 12 k-points, 8 steps): 23 min on 16 vCPUs (Intel Xeon)"}, {"method": "PBE0", "program": "our DFT code", "values": {"volume": 26.09, "a": 11.72, "b": 3.978, "c": 11.192}, "minus_measured": {"volume": 0.74, "a": 0.366, "b": -0.013, "c": 0.004}, "volume_above_measured_percent": 2.9, "vCPU_hours": 8.8, "longest_run": "Our DFT code, PBE0 relaxation (20 atoms, 12 k-points, 8 steps): 24 min on 16 vCPUs (Intel Xeon)"}, {"method": "r²SCAN0", "program": "our DFT code", "values": {"volume": 25.98, "a": 11.649, "b": 3.973, "c": 11.228}, "minus_measured": {"volume": 0.63, "a": 0.295, "b": -0.018, "c": 0.04}, "volume_above_measured_percent": 2.5, "vCPU_hours": 7.9, "longest_run": "Our DFT code, r²SCAN0 relaxation (20 atoms, 12 k-points, 9 steps): 16 min on 16 vCPUs (Intel Xeon)"}, {"method": "r²SCANh", "program": "our DFT code", "values": {"volume": 25.94, "a": 11.627, "b": 3.987, "c": 11.192}, "minus_measured": {"volume": 0.59, "a": 0.273, "b": -0.004, "c": 0.004}, "volume_above_measured_percent": 2.3, "vCPU_hours": 8.6, "longest_run": "Our DFT code, r²SCANh relaxation (20 atoms, 12 k-points, 6 steps): 17 min on 16 vCPUs (Intel Xeon)"}]}, "without_a_value": [{"methods": ["AFQMC on the volume"], "why": "Our set-up doesn't run it: Its primitive cell has 112 electrons to be walked, so only one primitive cell fits within the 168 for which a run is given memory here. That leaves a repeat of at most 4.00 Å along one axis, where AFQMC needs 4.45 Å here, or 1.5 times the cube root of the volume per atom."}]}